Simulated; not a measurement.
{"formula": "AlN", "space_group": "P6_3mc", "property": "slope of the gap with temperature", "units": {"slope of the gap with temperature": "meV/K"}, "notes": ["The starting structure is a measured one from the Crystallography Open Database, with 4 atoms in the primitive cell.", "A method without structure_from relaxed the crystal itself. Its time sums all of its runs on this crystal, with any search of magnetic orders. A method with structure_from starts from that ground state, whose runs its time leaves out, and so does one with relaxed_again_from, which then relaxes the crystal by its own method. Runs on elements and free atoms, which many crystals share, are mostly left out too. Machines differ, so like runs' times can differ severalfold. K-points are counted before symmetry."], "measured": [{"quantity": "slope of the gap with temperature", "value": -0.58, "conditions": "at 295 K", "source": "quoted by Wu et al., Journal of Applied Physics, 2003"}], "calculated": {"with the shift by vibrations": [{"method": "r²SCAN's harmonic phonons, and in part a learned potential's expansion of a structure that it relaxed and DFT didn't", "program": "VASP 6.6.1; our DFT code; the learned potential PET-OMAD; the learned potential PET-MAD", "structure_from": "r²SCAN", "calculation": "the gap with temperature", "values": {"slope of the gap with temperature": -0.538}, "minus_measured": {"slope of the gap with temperature": 0.042}, "vCPU_hours": 3.6, "longest_run": "VASP, r²SCAN Allen–Heine–Cardona gap renormalisation with its ground state and finite-displacement supercells (72 atoms, 1 k-point, 31,104-point interpolated q-mesh of the 4-atom cell): 13 min on 16 vCPUs (Intel Xeon)"}]}}